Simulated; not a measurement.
{"formula": "WTe2", "space_group": "Pmn2_1", "property": "heat capacity and entropy", "units": {"standard entropy": "J/(K·mol of atoms)"}, "notes": ["A measured entropy includes any share of the spins and of the conduction electrons, and what expansion adds, which a value at a fixed volume leaves out.", "The starting structure is a calculated one from the Materials Project, with 12 atoms in the primitive cell.", "A method without structure_from relaxed the crystal itself. Its time sums all of its runs on this crystal, with any search of magnetic orders. A method with structure_from starts from that ground state, whose runs its time leaves out, and so does one with relaxed_again_from, which then relaxes the crystal by its own method. Runs on elements and free atoms, which many crystals share, are mostly left out too. Machines differ, so like runs' times can differ severalfold. K-points are counted before symmetry."], "measured": [{"quantity": "standard entropy", "value": 44.23, "conditions": "at 298.15 K, by adiabatic calorimetry", "source": "Callanan et al., Pure and Applied Chemistry, 1997"}], "calculated": {"learned potentials": [{"method": "PET-OMAD, harmonic, on a structure that the potential relaxed and DFT didn't, at 298 K", "program": "the learned potential PET-OMAD", "relaxed_again_from": "r²SCAN+rVV10", "calculation": "harmonic phonons in a learned potential", "notes": ["PET-OMAD learned no dispersion forces, so the low modes that move whole layers, chains or molecules are unsure."], "values": {"standard entropy": 39.2}, "minus_measured": {"standard entropy": -5.0}, "vCPU_hours": 0.062, "longest_run": "phonopy, phonon spectrum and thermal properties from given force constants (12 atoms): 2 s on 4 vCPUs (AMD EPYC)"}, {"method": "PET-OMat, harmonic, on a structure that the potential relaxed and DFT didn't, at 298 K", "program": "the learned potential PET-OMat", "relaxed_again_from": "r²SCAN+rVV10", "calculation": "harmonic phonons in a learned potential", "notes": ["PET-OMat learned no dispersion forces, so the low modes that move whole layers, chains or molecules are unsure."], "values": {"standard entropy": 40.0}, "minus_measured": {"standard entropy": -4.2}, "vCPU_hours": 0.06, "longest_run": "phonopy, phonon spectrum and thermal properties from given force constants (12 atoms): 2 s on 4 vCPUs (AMD EPYC)"}], "GGAs": [{"method": "PBEsol, harmonic, at 298 K, on the crystal relaxed again in that", "program": "dft", "relaxed_again_from": "r²SCAN+rVV10", "calculation": "harmonic phonons", "values": {"standard entropy": 38.4}, "minus_measured": {"standard entropy": -5.8}, "vCPU_hours": 25, "longest_run": "PBEsol single point (24 atoms, 384 k-points): 3.4 min on 16 vCPUs (Intel Xeon)", "notes_on_the_results": {"notes": ["The crystal was first relaxed again in that method, from 26.34 to 25.68 Å³ per atom. That method has no dispersion forces, so the low modes that move whole layers, chains or molecules are unsure."]}}], "meta-GGAs": [{"method": "r²SCAN+rVV10, harmonic, at 298 K", "program": "dft", "structure_from": "r²SCAN+rVV10", "calculation": "harmonic phonons", "values": {"standard entropy": 37.9}, "minus_measured": {"standard entropy": -6.3}, "vCPU_hours": 48, "longest_run": "r²SCAN+rVV10 single point (24 atoms, 384 k-points): 4.3 min on 16 vCPUs (Intel Xeon)"}]}, "without_a_value": [{"methods": ["harmonic phonons in a learned potential (potential: PET-MAD)"], "why": "It ran, and gave no value of this that we count. Its report says: PET-MAD learned no dispersion forces, so the low modes that move whole layers, chains or molecules are unsure."}]}